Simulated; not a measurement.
{"formula": "ZnTe", "space_group": "F-43m", "property": "stiffness", "units": {"bulk modulus": "GPa", "isotropic shear modulus": "GPa", "elastic constant C₁₁": "GPa", "elastic constant C₁₂": "GPa", "elastic constant C₄₄": "GPa", "hardness": "GPa"}, "notes": ["Crystals usually soften as they warm, so a modulus that is measured at room temperature tends to lie below the true one at 0 K.", "A hardness depends on the load, and on the sample's defects and grain size.", "The starting structure is a measured one from the Crystallography Open Database, with 2 atoms in the primitive cell.", "A method without structure_from relaxed the crystal itself. Its time sums all of its runs on this crystal, with any search of magnetic orders. A method with structure_from starts from that ground state, whose runs its time leaves out, and so does one with relaxed_again_from, which then relaxes the crystal by its own method. Runs on elements and free atoms, which many crystals share, are mostly left out too. Machines differ, so like runs' times can differ severalfold. K-points are counted before symmetry."], "measured": [{"quantity": "bulk modulus", "value": 51, "source": "quoted by Toher et al., arXiv:1611.05714, 2016"}, {"quantity": "isotropic shear modulus", "value": 23.4, "source": "quoted by Toher et al., arXiv:1611.05714, 2016"}, {"quantity": "isotropic Poisson's ratio", "value": 0.3, "source": "quoted by Toher et al., arXiv:1611.05714, 2016"}, {"quantity": "elastic constant C₁₁", "value": 73.7, "source": "quoted by Artioli et al., arXiv:1306.2858, 2013"}, {"quantity": "elastic constant C₁₂", "value": 42.3, "source": "quoted by Artioli et al., arXiv:1306.2858, 2013"}, {"quantity": "elastic constant C₄₄", "value": 32.1, "source": "quoted by Artioli et al., arXiv:1306.2858, 2013"}, {"quantity": "hardness", "value": 1, "conditions": "a Knoop hardness", "source": "quoted by Zhou et al., arXiv:0912.4942, 2009"}], "calculated": {"learned potentials": [{"method": "PET-MAD, Reuss's bound at 300 K, on a structure that the potential relaxed and DFT didn't", "program": "the learned potential PET-MAD", "relaxed_again_from": "r²SCAN+rVV10", "calculation": "quasi-harmonic phonons in a learned potential", "values": {"bulk modulus": 45.8}, "details": {"bulk modulus": "and 47.5 at 0 K without vibrations"}, "minus_measured": {"bulk modulus": -5.2}, "vCPU_hours": 0.043, "longest_run": "The learned potential PET-MAD, relaxation, and quasi-harmonic phonons in supercells (2-atom unit cell): 31 s on 4 vCPUs (AMD EPYC)"}, {"method": "PET-OMAD, Reuss's bound at 300 K, on a structure that the potential relaxed and DFT didn't", "program": "the learned potential PET-OMAD", "relaxed_again_from": "r²SCAN+rVV10", "calculation": "quasi-harmonic phonons in a learned potential", "values": {"bulk modulus": 46.8}, "details": {"bulk modulus": "and 48.7 at 0 K without vibrations"}, "minus_measured": {"bulk modulus": -4.2}, "vCPU_hours": 0.033, "longest_run": "The learned potential PET-OMAD, relaxation, and quasi-harmonic phonons in supercells (2-atom unit cell): 23 s on 4 vCPUs (AMD EPYC)"}, {"method": "PET-OMat, Reuss's bound at 300 K, on a structure that the potential relaxed and DFT didn't", "program": "the learned potential PET-OMat", "relaxed_again_from": "r²SCAN+rVV10", "calculation": "quasi-harmonic phonons in a learned potential", "values": {"bulk modulus": 41.2}, "details": {"bulk modulus": "and 42.6 at 0 K without vibrations"}, "minus_measured": {"bulk modulus": -9.8}, "vCPU_hours": 0.037, "longest_run": "The learned potential PET-OMat, relaxation, and quasi-harmonic phonons in supercells (2-atom unit cell): 25 s on 4 vCPUs (AMD EPYC)"}], "the local density approximation": [{"method": "LDA", "program": "our DFT code", "structure_from": "LDA", "calculation": "small strains", "values": {"bulk modulus": 55.4, "isotropic shear modulus": 26.2, "isotropic Poisson's ratio": 0.295, "elastic constant C₁₁": 78.0, "elastic constant C₁₂": 44.0, "elastic constant C₄₄": 35.1}, "minus_measured": {"bulk modulus": 4.4, "isotropic shear modulus": 2.8, "isotropic Poisson's ratio": -0.005, "elastic constant C₁₁": 4.3, "elastic constant C₁₂": 1.7, "elastic constant C₄₄": 3.0}, "vCPU_hours": 0.0089, "longest_run": "Our DFT code, LDA relaxation in a fixed cell for the elastic constants (2 atoms, 7×7×7 k-mesh, 3 steps): 4 s on 4 vCPUs (Intel Xeon)"}], "GGAs": [{"method": "AM05", "program": "VASP 6.6.1", "structure_from": "AM05", "calculation": "small strains", "values": {"bulk modulus": 47.1, "isotropic shear modulus": 24.7, "isotropic Poisson's ratio": 0.277, "elastic constant C₁₁": 68.7, "elastic constant C₁₂": 36.4, "elastic constant C₄₄": 32.9}, "minus_measured": {"bulk modulus": -3.9, "isotropic shear modulus": 1.3, "isotropic Poisson's ratio": -0.023, "elastic constant C₁₁": -5.0, "elastic constant C₁₂": -5.9, "elastic constant C₄₄": 0.8}}, {"method": "BLYP", "program": "our DFT code", "structure_from": "BLYP", "calculation": "small strains", "values": {"bulk modulus": 35.8, "isotropic shear modulus": 21.1, "isotropic Poisson's ratio": 0.254, "elastic constant C₁₁": 54.9, "elastic constant C₁₂": 26.2, "elastic constant C₄₄": 27.2}, "minus_measured": {"bulk modulus": -15.2, "isotropic shear modulus": -2.3, "isotropic Poisson's ratio": -0.046, "elastic constant C₁₁": -18.8, "elastic constant C₁₂": -16.1, "elastic constant C₄₄": -4.9}, "vCPU_hours": 0.022, "longest_run": "Our DFT code, BLYP relaxation in a fixed cell for the elastic constants (2 atoms, 9×9×9 k-mesh, 3 steps): 10 s on 4 vCPUs (Intel Xeon)"}, {"method": "PBE", "program": "our DFT code", "structure_from": "PBE", "calculation": "small strains", "values": {"bulk modulus": 43.1, "isotropic shear modulus": 22.5, "isotropic Poisson's ratio": 0.278, "elastic constant C₁₁": 62.9, "elastic constant C₁₂": 33.2, "elastic constant C₄₄": 29.7}, "minus_measured": {"bulk modulus": -7.9, "isotropic shear modulus": -0.9, "isotropic Poisson's ratio": -0.022, "elastic constant C₁₁": -10.8, "elastic constant C₁₂": -9.1, "elastic constant C₄₄": -2.4}, "vCPU_hours": 0.012, "longest_run": "Our DFT code, PBE relaxation in a fixed cell for the elastic constants (2 atoms, 7×7×7 k-mesh, 3 steps): 6 s on 4 vCPUs (Intel Xeon)"}, {"method": "PBEsol", "program": "our DFT code", "structure_from": "PBEsol", "calculation": "small strains", "values": {"bulk modulus": 50.2, "isotropic shear modulus": 24.1, "isotropic Poisson's ratio": 0.293, "elastic constant C₁₁": 71.2, "elastic constant C₁₂": 39.7, "elastic constant C₄₄": 32.1}, "minus_measured": {"bulk modulus": -0.8, "isotropic shear modulus": 0.7, "isotropic Poisson's ratio": -0.007, "elastic constant C₁₁": -2.5, "elastic constant C₁₂": -2.6, "elastic constant C₄₄": 0.0}, "vCPU_hours": 0.0078, "longest_run": "Our DFT code, PBEsol relaxation in a fixed cell for the elastic constants (2 atoms, 7×7×7 k-mesh, 2 steps): 4 s on 4 vCPUs (Intel Xeon)"}, {"method": "PBEsol, Reuss's bound at 300 K, on the crystal relaxed again in that", "program": "Our DFT code; the learned potential PET-OMAD; the learned potential PET-MAD; the learned potential PET-OMat", "relaxed_again_from": "r²SCAN+rVV10", "calculation": "quasi-harmonic phonons", "notes": ["Learned potentials only chose its wavevectors and screened its stability."], "values": {"bulk modulus": 48.7}, "details": {"bulk modulus": "and 50.4 at 0 K without vibrations"}, "minus_measured": {"bulk modulus": -2.3}, "vCPU_hours": 2.3, "longest_run": "Our DFT code, PBEsol single point (12 atoms, 84 k-points): 80 s on 4 vCPUs (Intel Xeon)"}, {"method": "revPBE", "program": "our DFT code", "structure_from": "revPBE", "calculation": "small strains", "values": {"bulk modulus": 39.2, "isotropic shear modulus": 21.6, "isotropic Poisson's ratio": 0.267, "elastic constant C₁₁": 58.5, "elastic constant C₁₂": 29.6, "elastic constant C₄₄": 28.3}, "minus_measured": {"bulk modulus": -11.8, "isotropic shear modulus": -1.8, "isotropic Poisson's ratio": -0.033, "elastic constant C₁₁": -15.2, "elastic constant C₁₂": -12.7, "elastic constant C₄₄": -3.8}, "vCPU_hours": 0.011, "longest_run": "Our DFT code, revPBE relaxation in a fixed cell for the elastic constants (2 atoms, 7×7×7 k-mesh, 3 steps): 5 s on 4 vCPUs (Intel Xeon)"}, {"method": "RPBE", "program": "our DFT code", "structure_from": "RPBE", "calculation": "small strains", "values": {"bulk modulus": 37.9, "isotropic shear modulus": 21.3, "isotropic Poisson's ratio": 0.264, "elastic constant C₁₁": 57.0, "elastic constant C₁₂": 28.3, "elastic constant C₄₄": 27.7}, "minus_measured": {"bulk modulus": -13.1, "isotropic shear modulus": -2.1, "isotropic Poisson's ratio": -0.036, "elastic constant C₁₁": -16.7, "elastic constant C₁₂": -14.0, "elastic constant C₄₄": -4.4}, "vCPU_hours": 0.016, "longest_run": "Our DFT code, RPBE relaxation in a fixed cell for the elastic constants (2 atoms, 7×7×7 k-mesh, 3 steps): 7 s on 4 vCPUs (Intel Xeon)"}], "GGAs with dispersion forces": [{"method": "BEEF-vdW", "program": "VASP 6.6.1", "structure_from": "BEEF-vdW", "calculation": "small strains", "values": {"bulk modulus": 39.5, "isotropic shear modulus": 21.0, "isotropic Poisson's ratio": 0.275, "elastic constant C₁₁": 57.9, "elastic constant C₁₂": 30.3, "elastic constant C₄₄": 27.7}, "minus_measured": {"bulk modulus": -11.5, "isotropic shear modulus": -2.4, "isotropic Poisson's ratio": -0.025, "elastic constant C₁₁": -15.8, "elastic constant C₁₂": -12.0, "elastic constant C₄₄": -4.4}}, {"method": "optB86b-vdW", "program": "VASP 6.6.1", "structure_from": "optB86b-vdW", "calculation": "small strains", "values": {"bulk modulus": 46.5, "isotropic shear modulus": 22.3, "isotropic Poisson's ratio": 0.293, "elastic constant C₁₁": 65.6, "elastic constant C₁₂": 36.9, "elastic constant C₄₄": 30.0}, "minus_measured": {"bulk modulus": -4.5, "isotropic shear modulus": -1.1, "isotropic Poisson's ratio": -0.007, "elastic constant C₁₁": -8.1, "elastic constant C₁₂": -5.4, "elastic constant C₄₄": -2.1}}, {"method": "optB88-vdW", "program": "VASP 6.6.1", "structure_from": "optB88-vdW", "calculation": "small strains", "values": {"bulk modulus": 44.8, "isotropic shear modulus": 21.7, "isotropic Poisson's ratio": 0.291, "elastic constant C₁₁": 63.5, "elastic constant C₁₂": 35.5, "elastic constant C₄₄": 29.2}, "minus_measured": {"bulk modulus": -6.2, "isotropic shear modulus": -1.7, "isotropic Poisson's ratio": -0.009, "elastic constant C₁₁": -10.2, "elastic constant C₁₂": -6.8, "elastic constant C₄₄": -2.9}}, {"method": "PBE+D3", "program": "our DFT code", "structure_from": "PBE+D3", "calculation": "small strains", "values": {"bulk modulus": 49.1, "isotropic shear modulus": 23.0, "isotropic Poisson's ratio": 0.297, "elastic constant C₁₁": 68.5, "elastic constant C₁₂": 39.4, "elastic constant C₄₄": 31.3}, "minus_measured": {"bulk modulus": -1.9, "isotropic shear modulus": -0.4, "isotropic Poisson's ratio": -0.003, "elastic constant C₁₁": -5.2, "elastic constant C₁₂": -2.9, "elastic constant C₄₄": -0.8}, "vCPU_hours": 0.012, "longest_run": "Our DFT code, PBE+D3 relaxation in a fixed cell for the elastic constants (2 atoms, 7×7×7 k-mesh, 3 steps): 6 s on 4 vCPUs (Intel Xeon)"}, {"method": "rev-vdW-DF2", "program": "VASP 6.6.1", "structure_from": "rev-vdW-DF2", "calculation": "small strains", "values": {"bulk modulus": 45.6, "isotropic shear modulus": 22.2, "isotropic Poisson's ratio": 0.29, "elastic constant C₁₁": 64.7, "elastic constant C₁₂": 36.0, "elastic constant C₄₄": 29.9}, "minus_measured": {"bulk modulus": -5.4, "isotropic shear modulus": -1.2, "isotropic Poisson's ratio": -0.01, "elastic constant C₁₁": -9.0, "elastic constant C₁₂": -6.3, "elastic constant C₄₄": -2.2}}, {"method": "revPBE+D3", "program": "our DFT code", "structure_from": "revPBE+D3", "calculation": "small strains", "values": {"bulk modulus": 50.6, "isotropic shear modulus": 22.4, "isotropic Poisson's ratio": 0.307, "elastic constant C₁₁": 69.1, "elastic constant C₁₂": 41.4, "elastic constant C₄₄": 31.0}, "minus_measured": {"bulk modulus": -0.4, "isotropic shear modulus": -1.0, "isotropic Poisson's ratio": 0.007, "elastic constant C₁₁": -4.6, "elastic constant C₁₂": -0.9, "elastic constant C₄₄": -1.1}, "vCPU_hours": 0.011, "longest_run": "Our DFT code, revPBE+D3 relaxation in a fixed cell for the elastic constants (2 atoms, 7×7×7 k-mesh, 3 steps): 5 s on 4 vCPUs (Intel Xeon)"}, {"method": "rVV10", "program": "VASP 6.6.1", "structure_from": "rVV10", "calculation": "small strains", "values": {"bulk modulus": 43.8, "isotropic shear modulus": 21.2, "isotropic Poisson's ratio": 0.291, "elastic constant C₁₁": 61.8, "elastic constant C₁₂": 34.7, "elastic constant C₄₄": 28.7}, "minus_measured": {"bulk modulus": -7.2, "isotropic shear modulus": -2.2, "isotropic Poisson's ratio": -0.009, "elastic constant C₁₁": -11.9, "elastic constant C₁₂": -7.6, "elastic constant C₄₄": -3.4}}, {"method": "vdW-DF-cx", "program": "VASP 6.6.1", "structure_from": "vdW-DF-cx", "calculation": "small strains", "values": {"bulk modulus": 48.4, "isotropic shear modulus": 22.9, "isotropic Poisson's ratio": 0.296, "elastic constant C₁₁": 67.8, "elastic constant C₁₂": 38.7, "elastic constant C₄₄": 30.9}, "minus_measured": {"bulk modulus": -2.6, "isotropic shear modulus": -0.5, "isotropic Poisson's ratio": -0.004, "elastic constant C₁₁": -5.9, "elastic constant C₁₂": -3.6, "elastic constant C₄₄": -1.2}}, {"method": "vdW-DF2", "program": "VASP 6.6.1", "structure_from": "vdW-DF2", "calculation": "small strains", "values": {"bulk modulus": 34.8, "isotropic shear modulus": 18.8, "isotropic Poisson's ratio": 0.271, "elastic constant C₁₁": 51.2, "elastic constant C₁₂": 26.5, "elastic constant C₄₄": 24.9}, "minus_measured": {"bulk modulus": -16.2, "isotropic shear modulus": -4.6, "isotropic Poisson's ratio": -0.029, "elastic constant C₁₁": -22.5, "elastic constant C₁₂": -15.8, "elastic constant C₄₄": -7.2}}, {"method": "vdW-DF3-opt2", "program": "VASP 6.6.1", "structure_from": "vdW-DF3-opt2", "calculation": "small strains", "values": {"bulk modulus": 46.6, "isotropic shear modulus": 22.5, "isotropic Poisson's ratio": 0.292, "elastic constant C₁₁": 65.8, "elastic constant C₁₂": 37.0, "elastic constant C₄₄": 30.3}, "minus_measured": {"bulk modulus": -4.4, "isotropic shear modulus": -0.9, "isotropic Poisson's ratio": -0.008, "elastic constant C₁₁": -7.9, "elastic constant C₁₂": -5.3, "elastic constant C₄₄": -1.8}}], "meta-GGAs": [{"method": "LAK", "program": "VASP 6.6.1", "structure_from": "LAK", "calculation": "small strains", "values": {"bulk modulus": 46.1, "isotropic shear modulus": 24.7, "isotropic Poisson's ratio": 0.272, "elastic constant C₁₁": 66.9, "elastic constant C₁₂": 35.7, "elastic constant C₄₄": 33.7}, "minus_measured": {"bulk modulus": -4.9, "isotropic shear modulus": 1.3, "isotropic Poisson's ratio": -0.028, "elastic constant C₁₁": -6.8, "elastic constant C₁₂": -6.6, "elastic constant C₄₄": 1.6}}, {"method": "MS2", "program": "VASP 6.6.1", "structure_from": "MS2", "calculation": "small strains", "values": {"bulk modulus": 49.8, "isotropic shear modulus": 25.4, "isotropic Poisson's ratio": 0.282, "elastic constant C₁₁": 71.5, "elastic constant C₁₂": 39.0, "elastic constant C₄₄": 34.2}, "minus_measured": {"bulk modulus": -1.2, "isotropic shear modulus": 2.0, "isotropic Poisson's ratio": -0.018, "elastic constant C₁₁": -2.2, "elastic constant C₁₂": -3.3, "elastic constant C₄₄": 2.1}}, {"method": "OFR2", "program": "VASP 6.6.1", "structure_from": "OFR2", "calculation": "small strains", "values": {"bulk modulus": 48.8, "isotropic shear modulus": 24.6, "isotropic Poisson's ratio": 0.284, "elastic constant C₁₁": 70.0, "elastic constant C₁₂": 38.2, "elastic constant C₄₄": 33.1}, "minus_measured": {"bulk modulus": -2.2, "isotropic shear modulus": 1.2, "isotropic Poisson's ratio": -0.016, "elastic constant C₁₁": -3.7, "elastic constant C₁₂": -4.1, "elastic constant C₄₄": 1.0}}, {"method": "revTPSS", "program": "VASP 6.6.1", "structure_from": "revTPSS", "calculation": "small strains", "values": {"bulk modulus": 46.6, "isotropic shear modulus": 23.1, "isotropic Poisson's ratio": 0.288, "elastic constant C₁₁": 66.4, "elastic constant C₁₂": 36.7, "elastic constant C₄₄": 31.0}, "minus_measured": {"bulk modulus": -4.4, "isotropic shear modulus": -0.3, "isotropic Poisson's ratio": -0.012, "elastic constant C₁₁": -7.3, "elastic constant C₁₂": -5.6, "elastic constant C₄₄": -1.1}}, {"method": "r²SCAN", "program": "our DFT code", "structure_from": "r²SCAN", "calculation": "small strains", "values": {"bulk modulus": 49.5, "isotropic shear modulus": 25.2, "isotropic Poisson's ratio": 0.282, "elastic constant C₁₁": 71.4, "elastic constant C₁₂": 38.6, "elastic constant C₄₄": 33.7}, "minus_measured": {"bulk modulus": -1.5, "isotropic shear modulus": 1.8, "isotropic Poisson's ratio": -0.018, "elastic constant C₁₁": -2.3, "elastic constant C₁₂": -3.7, "elastic constant C₄₄": 1.6}, "vCPU_hours": 0.022, "longest_run": "Our DFT code, r²SCAN relaxation in a fixed cell for the elastic constants (2 atoms, 7×7×7 k-mesh, 3 steps): 10 s on 4 vCPUs (Intel Xeon)"}, {"method": "r²SCAN", "program": "VASP 6.6.1", "structure_from": "r²SCAN", "calculation": "small strains", "values": {"bulk modulus": 49.9, "isotropic shear modulus": 25.3, "isotropic Poisson's ratio": 0.283, "elastic constant C₁₁": 71.9, "elastic constant C₁₂": 38.9, "elastic constant C₄₄": 33.7}, "minus_measured": {"bulk modulus": -1.1, "isotropic shear modulus": 1.9, "isotropic Poisson's ratio": -0.017, "elastic constant C₁₁": -1.8, "elastic constant C₁₂": -3.4, "elastic constant C₄₄": 1.6}}, {"method": "r²SCAN+D3", "program": "our DFT code", "structure_from": "r²SCAN+D3", "calculation": "small strains", "values": {"bulk modulus": 52.0, "isotropic shear modulus": 25.5, "isotropic Poisson's ratio": 0.289, "elastic constant C₁₁": 73.9, "elastic constant C₁₂": 41.1, "elastic constant C₄₄": 34.4}, "minus_measured": {"bulk modulus": 1.0, "isotropic shear modulus": 2.1, "isotropic Poisson's ratio": -0.011, "elastic constant C₁₁": 0.2, "elastic constant C₁₂": -1.2, "elastic constant C₄₄": 2.3}, "vCPU_hours": 0.024, "longest_run": "Our DFT code, r²SCAN+D3 relaxation in a fixed cell for the elastic constants (2 atoms, 7×7×7 k-mesh, 3 steps): 12 s on 4 vCPUs (Intel Xeon)"}, {"method": "r²SCAN+D4", "program": "our DFT code", "structure_from": "r²SCAN+D4", "calculation": "small strains", "values": {"bulk modulus": 51.4, "isotropic shear modulus": 25.5, "isotropic Poisson's ratio": 0.287, "elastic constant C₁₁": 73.2, "elastic constant C₁₂": 40.5, "elastic constant C₄₄": 34.2}, "minus_measured": {"bulk modulus": 0.4, "isotropic shear modulus": 2.1, "isotropic Poisson's ratio": -0.013, "elastic constant C₁₁": -0.5, "elastic constant C₁₂": -1.8, "elastic constant C₄₄": 2.1}, "vCPU_hours": 0.047, "longest_run": "Our DFT code, r²SCAN+D4 relaxation in a fixed cell for the elastic constants (2 atoms, 7×7×7 k-mesh, 3 steps): 29 s on 4 vCPUs (Intel Xeon)"}, {"method": "r²SCAN+rVV10", "program": "our DFT code", "structure_from": "r²SCAN+rVV10", "calculation": "small strains", "values": {"bulk modulus": 52.2, "isotropic shear modulus": 25.2, "isotropic Poisson's ratio": 0.292, "elastic constant C₁₁": 73.7, "elastic constant C₁₂": 41.4, "elastic constant C₄₄": 34.0}, "minus_measured": {"bulk modulus": 1.2, "isotropic shear modulus": 1.8, "isotropic Poisson's ratio": -0.008, "elastic constant C₁₁": 0.0, "elastic constant C₁₂": -0.9, "elastic constant C₄₄": 1.9}, "vCPU_hours": 0.057, "longest_run": "Our DFT code, r²SCAN+rVV10 relaxation in a fixed cell for the elastic constants (2 atoms, 7×7×7 k-mesh, 3 steps): 37 s on 4 vCPUs (Intel Xeon)"}, {"method": "r²SCAN+rVV10, Reuss's bound at 300 K", "program": "Our DFT code; the learned potential PET-OMAD; the learned potential PET-MAD; the learned potential PET-OMat", "structure_from": "r²SCAN+rVV10", "calculation": "quasi-harmonic phonons", "notes": ["Learned potentials only chose its wavevectors and screened its stability."], "values": {"bulk modulus": 50.7}, "details": {"bulk modulus": "and 52.4 at 0 K without vibrations"}, "minus_measured": {"bulk modulus": -0.3}, "vCPU_hours": 20, "longest_run": "Our DFT code, r²SCAN+rVV10 single point (8 atoms, 112 k-points): 5.2 min on 4 vCPUs (Intel Xeon)"}, {"method": "SCAN", "program": "VASP 6.6.1", "structure_from": "SCAN", "calculation": "small strains", "values": {"bulk modulus": 49.4, "isotropic shear modulus": 25.3, "isotropic Poisson's ratio": 0.281, "elastic constant C₁₁": 71.6, "elastic constant C₁₂": 38.3, "elastic constant C₄₄": 33.5}, "minus_measured": {"bulk modulus": -1.6, "isotropic shear modulus": 1.9, "isotropic Poisson's ratio": -0.019, "elastic constant C₁₁": -2.1, "elastic constant C₁₂": -4.0, "elastic constant C₄₄": 1.4}}], "hybrid functionals": [{"method": "B3LYP", "program": "our DFT code", "structure_from": "B3LYP", "calculation": "small strains in a hybrid", "notes": ["Our DFT code strained the relaxed crystal in B3LYP. Its stresses are corrected for a coarse k-mesh by runs of r²SCAN."], "values": {"bulk modulus": 41.2, "isotropic shear modulus": 23.6, "isotropic Poisson's ratio": 0.259, "elastic constant C₁₁": 62.6, "elastic constant C₁₂": 30.6, "elastic constant C₄₄": 30.7}, "minus_measured": {"bulk modulus": -9.8, "isotropic shear modulus": 0.2, "isotropic Poisson's ratio": -0.041, "elastic constant C₁₁": -11.1, "elastic constant C₁₂": -11.7, "elastic constant C₄₄": -1.4}, "vCPU_hours": 0.14, "longest_run": "Our DFT code, r²SCAN relaxation in a fixed cell for the elastic constants (2 atoms, 7×7×7 k-mesh, 3 steps): 14 s on 4 vCPUs (Intel Xeon)"}, {"method": "HSE06", "program": "our DFT code", "structure_from": "HSE06", "calculation": "small strains in HSE06", "notes": ["Our DFT code strained the relaxed crystal in HSE06. Its stresses are corrected for a coarse k-mesh by runs of r²SCAN."], "values": {"bulk modulus": 47.2, "isotropic shear modulus": 24.3, "isotropic Poisson's ratio": 0.28, "elastic constant C₁₁": 68.6, "elastic constant C₁₂": 36.5, "elastic constant C₄₄": 32.1}, "minus_measured": {"bulk modulus": -3.8, "isotropic shear modulus": 0.9, "isotropic Poisson's ratio": -0.02, "elastic constant C₁₁": -5.1, "elastic constant C₁₂": -5.8, "elastic constant C₄₄": 0.0}, "vCPU_hours": 0.2, "longest_run": "Our DFT code, HSE06 relaxation in a fixed cell for the elastic constants (2 atoms, 5×5×5 k-mesh, 2 steps): 24 s on 16 vCPUs (Intel Xeon)"}, {"method": "HSE06+D3", "program": "our DFT code", "structure_from": "HSE06+D3", "calculation": "small strains in HSE06", "notes": ["Our DFT code strained the relaxed crystal in HSE06+D3. Its stresses are corrected for a coarse k-mesh by runs of r²SCAN+rVV10."], "values": {"bulk modulus": 54.3, "isotropic shear modulus": 25.0, "isotropic Poisson's ratio": 0.3, "elastic constant C₁₁": 75.3, "elastic constant C₁₂": 43.7, "elastic constant C₄₄": 34.1}, "minus_measured": {"bulk modulus": 3.3, "isotropic shear modulus": 1.6, "isotropic Poisson's ratio": 0.0, "elastic constant C₁₁": 1.6, "elastic constant C₁₂": 1.4, "elastic constant C₄₄": 2.0}, "vCPU_hours": 0.46, "longest_run": "Our DFT code, HSE06+D3 relaxation in a fixed cell for the elastic constants (2 atoms, 5×5×5 k-mesh, 2 steps): 61 s on 16 vCPUs (Intel Xeon)"}, {"method": "HSEsol", "program": "our DFT code", "structure_from": "HSEsol", "calculation": "small strains in a hybrid", "notes": ["Our DFT code strained the relaxed crystal in HSEsol. Its stresses are corrected for a coarse k-mesh by runs of r²SCAN."], "values": {"bulk modulus": 52.1, "isotropic shear modulus": 25.7, "isotropic Poisson's ratio": 0.288, "elastic constant C₁₁": 74.5, "elastic constant C₁₂": 40.9, "elastic constant C₄₄": 34.2}, "minus_measured": {"bulk modulus": 1.1, "isotropic shear modulus": 2.3, "isotropic Poisson's ratio": -0.012, "elastic constant C₁₁": 0.8, "elastic constant C₁₂": -1.4, "elastic constant C₄₄": 2.1}, "vCPU_hours": 0.13, "longest_run": "Our DFT code, HSEsol relaxation in a fixed cell for the elastic constants (2 atoms, 5×5×5 k-mesh, 2 steps): 11 s on 16 vCPUs (AMD EPYC)"}, {"method": "PBE0", "program": "our DFT code", "structure_from": "PBE0", "calculation": "small strains in a hybrid", "notes": ["Our DFT code strained the relaxed crystal in PBE0. Its stresses are corrected for a coarse k-mesh by runs of r²SCAN."], "values": {"bulk modulus": 48.0, "isotropic shear modulus": 24.6, "isotropic Poisson's ratio": 0.281, "elastic constant C₁₁": 69.6, "elastic constant C₁₂": 37.2, "elastic constant C₄₄": 32.5}, "minus_measured": {"bulk modulus": -3.0, "isotropic shear modulus": 1.2, "isotropic Poisson's ratio": -0.019, "elastic constant C₁₁": -4.1, "elastic constant C₁₂": -5.1, "elastic constant C₄₄": 0.4}, "vCPU_hours": 0.13, "longest_run": "Our DFT code, r²SCAN relaxation in a fixed cell for the elastic constants (2 atoms, 7×7×7 k-mesh, 3 steps): 13 s on 4 vCPUs (Intel Xeon)"}, {"method": "r²SCAN0", "program": "our DFT code", "structure_from": "r²SCAN0", "calculation": "small strains in a hybrid", "notes": ["Our DFT code strained the relaxed crystal in r²SCAN0. Its stresses are corrected for a coarse k-mesh by runs of r²SCAN."], "values": {"bulk modulus": 51.7, "isotropic shear modulus": 26.0, "isotropic Poisson's ratio": 0.284, "elastic constant C₁₁": 74.3, "elastic constant C₁₂": 40.3, "elastic constant C₄₄": 34.7}, "minus_measured": {"bulk modulus": 0.7, "isotropic shear modulus": 2.6, "isotropic Poisson's ratio": -0.016, "elastic constant C₁₁": 0.6, "elastic constant C₁₂": -2.0, "elastic constant C₄₄": 2.6}, "vCPU_hours": 0.13, "longest_run": "Our DFT code, r²SCAN0 relaxation in a fixed cell for the elastic constants (2 atoms, 5×5×5 k-mesh, 1 step): 11 s on 16 vCPUs (AMD EPYC)"}, {"method": "r²SCANh", "program": "our DFT code", "structure_from": "r²SCANh", "calculation": "small strains in a hybrid", "notes": ["Our DFT code strained the relaxed crystal in r²SCANh. Its stresses are corrected for a coarse k-mesh by runs of r²SCAN."], "values": {"bulk modulus": 50.1, "isotropic shear modulus": 25.6, "isotropic Poisson's ratio": 0.282, "elastic constant C₁₁": 72.3, "elastic constant C₁₂": 39.0, "elastic constant C₄₄": 34.0}, "minus_measured": {"bulk modulus": -0.9, "isotropic shear modulus": 2.2, "isotropic Poisson's ratio": -0.018, "elastic constant C₁₁": -1.4, "elastic constant C₁₂": -3.3, "elastic constant C₄₄": 1.9}, "vCPU_hours": 0.14, "longest_run": "Our DFT code, r²SCANh relaxation in a fixed cell for the elastic constants (2 atoms, 5×5×5 k-mesh, 1 step): 13 s on 16 vCPUs (AMD EPYC)"}], "the RPA": [{"method": "RPA", "program": "VASP 6.6.1; our DFT code", "structure_from": "r²SCAN+rVV10", "calculation": "the RPA on the bulk modulus", "uncertainty_of_the_calculation": {"bulk modulus": 3.6}, "values": {"bulk modulus": 53.6}, "minus_measured": {"bulk modulus": 2.6}}], "quantum Monte Carlo and coupled clusters": [{"method": "AFQMC, under hydrostatic pressure", "program": "Our DFT code; VASP 6.6.1", "structure_from": "r²SCAN+rVV10", "calculation": "AFQMC on the volume", "qualified_as": {"bulk modulus": "in a supercell of 8 atoms, carried to the infinite crystal by the RPA"}, "uncertainty_of_the_calculation": {"bulk modulus": 4.0}, "notes": ["Our DFT code calculated the energy by auxiliary-field quantum Monte Carlo (AFQMC) at 25.45, 28.13 and 31.09 Å³ per atom, in a supercell of 8 atoms at one k-point, with a basis made from PBEsol's orbitals. VASP carried it to the infinite crystal by the random-phase approximation (RPA) on Hartree–Fock orbitals."], "values": {"bulk modulus": 53.6}, "minus_measured": {"bulk modulus": 2.6}}]}}